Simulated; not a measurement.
{"formula": "Na2Ta4O11", "space_group": "R-3c", "property": "cell", "units": {"volume": "Å³ per atom", "a": "Å", "c": "Å"}, "notes": ["The measured volume is a single paper's, mostly at room temperature, and other papers' can differ from it by 1 or 2%.", "A calculated cell leaves out zero-point and thermal expansion, unless its method names them.", "The starting structure is a measured one from the Crystallography Open Database, with 34 atoms in the primitive cell.", "A method without structure_from relaxed the crystal itself. Its time sums all of its runs on this crystal, with any search of magnetic orders. A method with structure_from starts from that ground state, whose runs its time leaves out, and so does one with relaxed_again_from, which then relaxes the crystal by its own method. Runs on elements and free atoms, which many crystals share, are mostly left out too. Machines differ, so like runs' times can differ severalfold. K-points are counted before symmetry."], "measured": [{"quantity": "volume", "value": 11.92, "conditions": "at 293 K", "source": "Revue de Chimie Minerale 22, 817, 1985; COD 1518102"}, {"quantity": "a", "value": 6.198, "conditions": "at 293 K", "source": "Revue de Chimie Minerale 22, 817, 1985; COD 1518102"}, {"quantity": "c", "value": 36.56, "conditions": "at 293 K", "source": "Revue de Chimie Minerale 22, 817, 1985; COD 1518102"}], "calculated": {"the local density approximation": [{"method": "LDA", "program": "our DFT code", "values": {"volume": 11.69, "a": 6.142, "c": 36.503}, "minus_measured": {"volume": -0.23, "a": -0.056, "c": -0.057}, "volume_above_measured_percent": -2.0, "vCPU_hours": 0.15, "longest_run": "Our DFT code, LDA single point with band energies (34 atoms, 32 k-points, bands at 21 k-points): 21 s on 4 vCPUs (Intel Xeon)"}], "GGAs": [{"method": "AM05", "program": "VASP 6.6.1", "values": {"volume": 12.03, "a": 6.205, "c": 36.785}, "minus_measured": {"volume": 0.11, "a": 0.007, "c": 0.225}, "volume_above_measured_percent": 0.9}, {"method": "BLYP", "program": "our DFT code", "values": {"volume": 12.67, "a": 6.332, "c": 37.224}, "minus_measured": {"volume": 0.75, "a": 0.134, "c": 0.664}, "volume_above_measured_percent": 6.3, "vCPU_hours": 0.16, "longest_run": "Our DFT code, BLYP single point (34 atoms, 32 k-points, spin-polarised): 21 s on 4 vCPUs (Intel Xeon)"}, {"method": "PBE", "program": "VASP 6.6.1", "values": {"volume": 12.34, "a": 6.268, "c": 37}, "minus_measured": {"volume": 0.42, "a": 0.07, "c": 0.44}, "volume_above_measured_percent": 3.5}, {"method": "PBE", "program": "our DFT code", "values": {"volume": 12.33, "a": 6.267, "c": 36.986}, "minus_measured": {"volume": 0.41, "a": 0.069, "c": 0.426}, "volume_above_measured_percent": 3.4, "vCPU_hours": 0.17, "longest_run": "Our DFT code, PBE single point (34 atoms, 32 k-points, spin-polarised): 20 s on 4 vCPUs (Intel Xeon)"}, {"method": "PBEsol", "program": "our DFT code", "values": {"volume": 11.98, "a": 6.198, "c": 36.741}, "minus_measured": {"volume": 0.06, "a": 0.0, "c": 0.181}, "volume_above_measured_percent": 0.5, "vCPU_hours": 0.18, "longest_run": "Our DFT code, PBEsol single point with band energies (34 atoms, 32 k-points, bands at 21 k-points): 22 s on 4 vCPUs (Intel Xeon)"}, {"method": "PBEsol", "program": "VASP 6.6.1", "values": {"volume": 12.0, "a": 6.2, "c": 36.762}, "minus_measured": {"volume": 0.08, "a": 0.002, "c": 0.202}, "volume_above_measured_percent": 0.6}, {"method": "revPBE", "program": "our DFT code", "values": {"volume": 12.53, "a": 6.305, "c": 37.131}, "minus_measured": {"volume": 0.61, "a": 0.107, "c": 0.571}, "volume_above_measured_percent": 5.1, "vCPU_hours": 0.2, "longest_run": "Our DFT code, revPBE single point (34 atoms, 32 k-points, spin-polarised): 20 s on 4 vCPUs (Intel Xeon)"}, {"method": "RPBE", "program": "our DFT code", "values": {"volume": 12.59, "a": 6.317, "c": 37.172}, "minus_measured": {"volume": 0.67, "a": 0.119, "c": 0.612}, "volume_above_measured_percent": 5.6, "vCPU_hours": 0.17, "longest_run": "Our DFT code, RPBE single point (34 atoms, 32 k-points, spin-polarised): 20 s on 4 vCPUs (Intel Xeon)"}], "GGAs with dispersion forces": [{"method": "BEEF-vdW", "program": "VASP 6.6.1", "values": {"volume": 12.37, "a": 6.279, "c": 36.964}, "minus_measured": {"volume": 0.45, "a": 0.081, "c": 0.404}, "volume_above_measured_percent": 3.8}, {"method": "optB86b-vdW", "program": "VASP 6.6.1", "values": {"volume": 12.11, "a": 6.224, "c": 36.823}, "minus_measured": {"volume": 0.19, "a": 0.026, "c": 0.263}, "volume_above_measured_percent": 1.6}, {"method": "optB88-vdW", "program": "VASP 6.6.1", "values": {"volume": 12.21, "a": 6.244, "c": 36.891}, "minus_measured": {"volume": 0.29, "a": 0.046, "c": 0.331}, "volume_above_measured_percent": 2.4}, {"method": "PBE+D3", "program": "our DFT code", "values": {"volume": 12.11, "a": 6.227, "c": 36.78}, "minus_measured": {"volume": 0.19, "a": 0.029, "c": 0.22}, "volume_above_measured_percent": 1.6, "vCPU_hours": 0.24, "longest_run": "Our DFT code, PBE+D3 single point with band energies (34 atoms, 32 k-points, bands at 39 k-points): 24 s on 16 vCPUs (Intel Xeon)"}, {"method": "rev-vdW-DF2", "program": "VASP 6.6.1", "values": {"volume": 12.14, "a": 6.229, "c": 36.86}, "minus_measured": {"volume": 0.22, "a": 0.031, "c": 0.3}, "volume_above_measured_percent": 1.8}, {"method": "revPBE+D3", "program": "our DFT code", "values": {"volume": 12.11, "a": 6.229, "c": 36.747}, "minus_measured": {"volume": 0.19, "a": 0.031, "c": 0.187}, "volume_above_measured_percent": 1.5, "vCPU_hours": 0.19, "longest_run": "Our DFT code, revPBE+D3 single point with band energies (34 atoms, 32 k-points, bands at 21 k-points): 22 s on 4 vCPUs (Intel Xeon)"}, {"method": "rVV10", "program": "VASP 6.6.1", "values": {"volume": 12.46, "a": 6.293, "c": 37.075}, "minus_measured": {"volume": 0.54, "a": 0.095, "c": 0.515}, "volume_above_measured_percent": 4.5}, {"method": "vdW-DF-cx", "program": "VASP 6.6.1", "values": {"volume": 12.04, "a": 6.209, "c": 36.784}, "minus_measured": {"volume": 0.12, "a": 0.011, "c": 0.224}, "volume_above_measured_percent": 1.0}, {"method": "vdW-DF2", "program": "VASP 6.6.1", "values": {"volume": 12.85, "a": 6.363, "c": 37.38}, "minus_measured": {"volume": 0.93, "a": 0.165, "c": 0.82}, "volume_above_measured_percent": 7.8}, {"method": "vdW-DF3-opt2", "program": "VASP 6.6.1", "values": {"volume": 12.1, "a": 6.221, "c": 36.83}, "minus_measured": {"volume": 0.18, "a": 0.023, "c": 0.27}, "volume_above_measured_percent": 1.5}], "meta-GGAs": [{"method": "MS2", "program": "VASP 6.6.1", "values": {"volume": 11.96, "a": 6.198, "c": 36.669}, "minus_measured": {"volume": 0.04, "a": 0.0, "c": 0.109}, "volume_above_measured_percent": 0.3}, {"method": "revTPSS", "program": "VASP 6.6.1", "values": {"volume": 12.14, "a": 6.225, "c": 36.88}, "minus_measured": {"volume": 0.22, "a": 0.027, "c": 0.32}, "volume_above_measured_percent": 1.8}, {"method": "r²SCAN", "program": "our DFT code", "values": {"volume": 12.02, "a": 6.212, "c": 36.685}, "minus_measured": {"volume": 0.1, "a": 0.014, "c": 0.125}, "volume_above_measured_percent": 0.8, "vCPU_hours": 0.24, "longest_run": "Our DFT code, r²SCAN single point (34 atoms, 32 k-points, spin-polarised): 27 s on 4 vCPUs (AMD EPYC)"}, {"method": "r²SCAN", "program": "VASP 6.6.1", "values": {"volume": 12.01, "a": 6.21, "c": 36.691}, "minus_measured": {"volume": 0.09, "a": 0.012, "c": 0.131}, "volume_above_measured_percent": 0.7}, {"method": "r²SCAN", "program": "ABINIT 10.8.3", "values": {"volume": 12.02, "a": 6.21, "c": 36.703}, "minus_measured": {"volume": 0.1, "a": 0.012, "c": 0.143}, "volume_above_measured_percent": 0.8}, {"method": "r²SCAN+D3", "program": "our DFT code", "values": {"volume": 11.92, "a": 6.194, "c": 36.585}, "minus_measured": {"volume": 0.0, "a": -0.004, "c": 0.025}, "volume_above_measured_percent": 0.0, "vCPU_hours": 0.24, "longest_run": "Our DFT code, r²SCAN+D3 single point (34 atoms, 32 k-points, spin-polarised): 25 s on 4 vCPUs (Intel Xeon)"}, {"method": "r²SCAN+D4", "program": "our DFT code", "values": {"volume": 11.96, "a": 6.203, "c": 36.621}, "minus_measured": {"volume": 0.04, "a": 0.005, "c": 0.061}, "volume_above_measured_percent": 0.3, "vCPU_hours": 0.16, "longest_run": "Our DFT code, r²SCAN+D4 single point (34 atoms, 32 k-points, spin-polarised): 26 s on 4 vCPUs (Intel Xeon)"}, {"method": "r²SCAN+rVV10", "program": "our DFT code", "values": {"volume": 11.92, "a": 6.193, "c": 36.598}, "minus_measured": {"volume": 0.0, "a": -0.005, "c": 0.038}, "volume_above_measured_percent": 0.0, "vCPU_hours": 0.29, "longest_run": "Our DFT code, r²SCAN+rVV10 single point with band energies (34 atoms, 32 k-points, bands at 21 k-points): 16 s on 16 vCPUs (Intel Xeon)"}, {"method": "SCAN", "program": "VASP 6.6.1", "values": {"volume": 11.91, "a": 6.194, "c": 36.555}, "minus_measured": {"volume": -0.01, "a": -0.004, "c": -0.005}, "volume_above_measured_percent": -0.1}], "hybrid functionals": [{"method": "B3LYP", "program": "our DFT code", "values": {"volume": 12.29, "a": 6.265, "c": 36.885}, "minus_measured": {"volume": 0.37, "a": 0.067, "c": 0.325}, "volume_above_measured_percent": 3.1, "vCPU_hours": 1.3, "longest_run": "Our DFT code, B3LYP relaxation (34 atoms, 16 k-points, 6 steps): 3.3 min on 16 vCPUs (Intel Xeon)"}, {"method": "HSE06", "program": "our DFT code", "values": {"volume": 11.98, "a": 6.204, "c": 36.658}, "minus_measured": {"volume": 0.06, "a": 0.006, "c": 0.098}, "volume_above_measured_percent": 0.5, "vCPU_hours": 0.69, "longest_run": "Our DFT code, HSE06 relaxation (34 atoms, 16 k-points, 5 steps): 68 s on 16 vCPUs (Intel Xeon)"}, {"method": "HSE06", "program": "VASP 6.6.1", "values": {"volume": 11.94, "a": 6.197, "c": 36.63}, "minus_measured": {"volume": 0.02, "a": -0.001, "c": 0.07}, "volume_above_measured_percent": 0.1}, {"method": "HSE06+D3", "program": "our DFT code", "values": {"volume": 11.72, "a": 6.157, "c": 36.406}, "minus_measured": {"volume": -0.2, "a": -0.041, "c": -0.154}, "volume_above_measured_percent": -1.7, "vCPU_hours": 0.82, "longest_run": "Our DFT code, HSE06+D3 relaxation (34 atoms, 16 k-points, 6 steps): 73 s on 16 vCPUs (AMD EPYC)"}, {"method": "HSEsol", "program": "our DFT code", "values": {"volume": 11.77, "a": 6.162, "c": 36.5}, "minus_measured": {"volume": -0.15, "a": -0.036, "c": -0.06}, "volume_above_measured_percent": -1.3, "vCPU_hours": 1.6, "longest_run": "Our DFT code, HSEsol relaxation (34 atoms, 16 k-points, 6 steps): 3.9 min on 16 vCPUs (AMD EPYC)"}, {"method": "PBE0", "program": "our DFT code", "values": {"volume": 11.99, "a": 6.205, "c": 36.666}, "minus_measured": {"volume": 0.07, "a": 0.007, "c": 0.106}, "volume_above_measured_percent": 0.5, "vCPU_hours": 0.76, "longest_run": "Our DFT code, PBE0 relaxation (34 atoms, 16 k-points, 4 steps): 70 s on 16 vCPUs (Intel Xeon)"}, {"method": "r²SCAN0", "program": "our DFT code", "values": {"volume": 11.82, "a": 6.176, "c": 36.492}, "minus_measured": {"volume": -0.1, "a": -0.022, "c": -0.068}, "volume_above_measured_percent": -0.9, "vCPU_hours": 0.7, "longest_run": "Our DFT code, r²SCAN0 relaxation (34 atoms, 16 k-points, 6 steps): 68 s on 16 vCPUs (AMD EPYC)"}, {"method": "r²SCANh", "program": "our DFT code", "values": {"volume": 11.93, "a": 6.197, "c": 36.599}, "minus_measured": {"volume": 0.01, "a": -0.001, "c": 0.039}, "volume_above_measured_percent": 0.1, "vCPU_hours": 0.51, "longest_run": "Our DFT code, r²SCANh relaxation (34 atoms, 16 k-points, 5 steps): 48 s on 16 vCPUs (AMD EPYC)"}]}, "without_a_value": [{"methods": ["LAK in VASP"], "why": "It gave no result. The electrons did not reach self-consistency."}, {"methods": ["r²SCAN-L in VASP"], "why": "Our set-up doesn't run it."}, {"methods": ["OFR2 in VASP"], "why": "Our set-up doesn't run it."}]}